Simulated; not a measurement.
{"formula": "K2CuGa3Se6", "space_group": "C2/c", "property": "cell", "units": {"volume": "Å³ per atom", "a": "Å", "b": "Å", "c": "Å", "β": "degrees"}, "notes": ["The measured volume is a single paper's, mostly at room temperature, and other papers' can differ from it by 1 or 2%.", "A calculated cell leaves out zero-point and thermal expansion, unless its method names them.", "The starting structure is a measured one from the Crystallography Open Database, with 48 atoms in the primitive cell.", "The measured cell has been carried to the calculated one's setting, which needn't be its paper's.", "A method without structure_from relaxed the crystal itself. Its time sums all of its runs on this crystal, with any search of magnetic orders. A method with structure_from starts from that ground state, whose runs its time leaves out, and so does one with relaxed_again_from, which then relaxes the crystal by its own method. Runs on elements and free atoms, which many crystals share, are mostly left out too. Machines differ, so like runs' times can differ severalfold. K-points are counted before symmetry."], "measured": [{"quantity": "volume", "value": 26.18, "conditions": "at an unlisted temperature", "source": "Ma et al., Inorganic Chemistry, 2003; COD 4313156"}, {"quantity": "a", "value": 11.031, "conditions": "at an unlisted temperature", "source": "Ma et al., Inorganic Chemistry, 2003; COD 4313156"}, {"quantity": "b", "value": 11.05, "conditions": "at an unlisted temperature", "source": "Ma et al., Inorganic Chemistry, 2003; COD 4313156"}, {"quantity": "c", "value": 20.808, "conditions": "at an unlisted temperature", "source": "Ma et al., Inorganic Chemistry, 2003; COD 4313156"}, {"quantity": "β", "value": 97.71, "conditions": "at an unlisted temperature", "source": "Ma et al., Inorganic Chemistry, 2003; COD 4313156"}], "calculated": {"the local density approximation": [{"method": "LDA", "program": "our DFT code", "values": {"volume": 24.64, "a": 10.839, "b": 10.855, "c": 20.289, "β": 97.74}, "minus_measured": {"volume": -1.54, "a": -0.192, "b": -0.195, "c": -0.519, "β": 0.03}, "volume_above_measured_percent": -5.9, "vCPU_hours": 0.63, "longest_run": "Our DFT code, LDA single point (48 atoms, 48 k-points): 40 s on 16 vCPUs (Intel Xeon)"}], "GGAs": [{"method": "AM05", "program": "VASP 6.6.1", "values": {"volume": 26.42, "a": 11.05, "b": 11.074, "c": 20.91, "β": 97.66}, "minus_measured": {"volume": 0.24, "a": 0.019, "b": 0.024, "c": 0.102, "β": -0.05}, "volume_above_measured_percent": 0.9}, {"method": "BLYP", "program": "our DFT code", "values": {"volume": 29.14, "a": 11.453, "b": 11.485, "c": 21.47, "β": 97.81}, "minus_measured": {"volume": 2.96, "a": 0.422, "b": 0.435, "c": 0.662, "β": 0.1}, "volume_above_measured_percent": 11.3, "vCPU_hours": 1.4, "longest_run": "Our DFT code, BLYP single point with band energies (48 atoms, 18 k-points, bands at 51 k-points): 63 s on 16 vCPUs (AMD EPYC)"}, {"method": "PBE", "program": "VASP 6.6.1", "values": {"volume": 27.42, "a": 11.197, "b": 11.228, "c": 21.125, "β": 97.69}, "minus_measured": {"volume": 1.24, "a": 0.166, "b": 0.178, "c": 0.317, "β": -0.02}, "volume_above_measured_percent": 4.7}, {"method": "PBE", "program": "our DFT code", "values": {"volume": 27.39, "a": 11.192, "b": 11.222, "c": 21.122, "β": 97.69}, "minus_measured": {"volume": 1.21, "a": 0.161, "b": 0.172, "c": 0.314, "β": -0.02}, "volume_above_measured_percent": 4.6, "vCPU_hours": 0.6, "longest_run": "Our DFT code, PBE single point with band energies (48 atoms, 9 k-points, bands at 40 k-points): 40 s on 16 vCPUs (AMD EPYC)"}, {"method": "PBEsol", "program": "our DFT code", "values": {"volume": 25.85, "a": 10.974, "b": 10.996, "c": 20.752, "β": 97.66}, "minus_measured": {"volume": -0.33, "a": -0.057, "b": -0.054, "c": -0.056, "β": -0.05}, "volume_above_measured_percent": -1.3, "vCPU_hours": 0.87, "longest_run": "Our DFT code, PBEsol single point with band energies (48 atoms, 9 k-points, bands at 32 k-points): 43 s on 16 vCPUs (Intel Xeon)"}, {"method": "PBEsol", "program": "VASP 6.6.1", "values": {"volume": 25.93, "a": 10.996, "b": 11.013, "c": 20.739, "β": 97.66}, "minus_measured": {"volume": -0.25, "a": -0.035, "b": -0.037, "c": -0.069, "β": -0.05}, "volume_above_measured_percent": -1.0}, {"method": "revPBE", "program": "our DFT code", "values": {"volume": 28.58, "a": 11.328, "b": 11.365, "c": 21.507, "β": 97.65}, "minus_measured": {"volume": 2.4, "a": 0.297, "b": 0.315, "c": 0.699, "β": -0.06}, "volume_above_measured_percent": 9.2, "vCPU_hours": 0.72, "longest_run": "Our DFT code, revPBE single point with band energies (48 atoms, 9 k-points, bands at 40 k-points): 60 s on 16 vCPUs (Intel Xeon)"}, {"method": "RPBE", "program": "our DFT code", "values": {"volume": 28.92, "a": 11.372, "b": 11.411, "c": 21.59, "β": 97.65}, "minus_measured": {"volume": 2.74, "a": 0.341, "b": 0.361, "c": 0.782, "β": -0.06}, "volume_above_measured_percent": 10.5, "vCPU_hours": 1.3, "longest_run": "Our DFT code, RPBE single point with band energies (48 atoms, 18 k-points, bands at 51 k-points): 77 s on 16 vCPUs (Intel Xeon)"}], "GGAs with dispersion forces": [{"method": "BEEF-vdW", "program": "VASP 6.6.1", "values": {"volume": 27.96, "a": 11.269, "b": 11.303, "c": 21.265, "β": 97.69}, "minus_measured": {"volume": 1.78, "a": 0.238, "b": 0.253, "c": 0.457, "β": -0.02}, "volume_above_measured_percent": 6.8}, {"method": "optB86b-vdW", "program": "VASP 6.6.1", "values": {"volume": 26.31, "a": 11.061, "b": 11.08, "c": 20.799, "β": 97.7}, "minus_measured": {"volume": 0.13, "a": 0.03, "b": 0.03, "c": -0.009, "β": -0.01}, "volume_above_measured_percent": 0.5}, {"method": "optB88-vdW", "program": "VASP 6.6.1", "values": {"volume": 26.67, "a": 11.126, "b": 11.147, "c": 20.836, "β": 97.76}, "minus_measured": {"volume": 0.49, "a": 0.095, "b": 0.097, "c": 0.028, "β": 0.05}, "volume_above_measured_percent": 1.9}, {"method": "PBE+D3", "program": "our DFT code", "values": {"volume": 25.93, "a": 10.996, "b": 11.016, "c": 20.739, "β": 97.69}, "minus_measured": {"volume": -0.25, "a": -0.035, "b": -0.034, "c": -0.069, "β": -0.02}, "volume_above_measured_percent": -0.9, "vCPU_hours": 0.83, "longest_run": "Our DFT code, PBE+D3 single point with band energies (48 atoms, 9 k-points, bands at 32 k-points): 49 s on 16 vCPUs (AMD EPYC)"}, {"method": "rev-vdW-DF2", "program": "VASP 6.6.1", "values": {"volume": 26.43, "a": 11.081, "b": 11.1, "c": 20.819, "β": 97.72}, "minus_measured": {"volume": 0.25, "a": 0.05, "b": 0.05, "c": 0.011, "β": 0.01}, "volume_above_measured_percent": 1.0}, {"method": "revPBE+D3", "program": "our DFT code", "values": {"volume": 25.7, "a": 10.935, "b": 10.954, "c": 20.78, "β": 97.63}, "minus_measured": {"volume": -0.48, "a": -0.096, "b": -0.096, "c": -0.028, "β": -0.08}, "volume_above_measured_percent": -1.8, "vCPU_hours": 0.87, "longest_run": "Our DFT code, revPBE+D3 single point (48 atoms, 36 k-points): 39 s on 16 vCPUs (AMD EPYC)"}, {"method": "rVV10", "program": "VASP 6.6.1", "values": {"volume": 27.07, "a": 11.19, "b": 11.21, "c": 20.904, "β": 97.74}, "minus_measured": {"volume": 0.89, "a": 0.159, "b": 0.16, "c": 0.096, "β": 0.03}, "volume_above_measured_percent": 3.4}, {"method": "vdW-DF-cx", "program": "VASP 6.6.1", "values": {"volume": 26.14, "a": 11.015, "b": 11.033, "c": 20.833, "β": 97.62}, "minus_measured": {"volume": -0.04, "a": -0.016, "b": -0.017, "c": 0.025, "β": -0.09}, "volume_above_measured_percent": -0.2}, {"method": "vdW-DF2", "program": "VASP 6.6.1", "values": {"volume": 29.07, "a": 11.484, "b": 11.508, "c": 21.318, "β": 97.84}, "minus_measured": {"volume": 2.89, "a": 0.453, "b": 0.458, "c": 0.51, "β": 0.13}, "volume_above_measured_percent": 11.0}, {"method": "vdW-DF3-opt2", "program": "VASP 6.6.1", "values": {"volume": 26.19, "a": 11.053, "b": 11.07, "c": 20.739, "β": 97.73}, "minus_measured": {"volume": 0.01, "a": 0.022, "b": 0.02, "c": -0.069, "β": 0.02}, "volume_above_measured_percent": 0.1}], "meta-GGAs": [{"method": "LAK", "program": "VASP 6.6.1", "values": {"volume": 27.14, "a": 11.223, "b": 11.243, "c": 20.85, "β": 97.98}, "minus_measured": {"volume": 0.96, "a": 0.192, "b": 0.193, "c": 0.042, "β": 0.27}, "volume_above_measured_percent": 3.7}, {"method": "MS2", "program": "VASP 6.6.1", "values": {"volume": 26.3, "a": 11.049, "b": 11.075, "c": 20.828, "β": 97.79}, "minus_measured": {"volume": 0.12, "a": 0.018, "b": 0.025, "c": 0.02, "β": 0.08}, "volume_above_measured_percent": 0.5}, {"method": "revTPSS", "program": "VASP 6.6.1", "values": {"volume": 26.57, "a": 11.075, "b": 11.094, "c": 20.949, "β": 97.65}, "minus_measured": {"volume": 0.39, "a": 0.044, "b": 0.044, "c": 0.141, "β": -0.06}, "volume_above_measured_percent": 1.5}, {"method": "r²SCAN", "program": "our DFT code", "values": {"volume": 26.34, "a": 11.05, "b": 11.085, "c": 20.835, "β": 97.72}, "minus_measured": {"volume": 0.16, "a": 0.019, "b": 0.035, "c": 0.027, "β": 0.01}, "volume_above_measured_percent": 0.6, "vCPU_hours": 0.77, "longest_run": "Our DFT code, r²SCAN single point with band energies (48 atoms, 9 k-points, bands at 40 k-points): 75 s on 16 vCPUs (AMD EPYC)"}, {"method": "r²SCAN", "program": "VASP 6.6.1", "values": {"volume": 26.37, "a": 11.057, "b": 11.091, "c": 20.827, "β": 97.6}, "minus_measured": {"volume": 0.19, "a": 0.026, "b": 0.041, "c": 0.019, "β": -0.11}, "volume_above_measured_percent": 0.7}, {"method": "r²SCAN+D3", "program": "our DFT code", "values": {"volume": 25.72, "a": 10.978, "b": 11.003, "c": 20.623, "β": 97.7}, "minus_measured": {"volume": -0.46, "a": -0.053, "b": -0.047, "c": -0.185, "β": -0.01}, "volume_above_measured_percent": -1.8, "vCPU_hours": 0.63, "longest_run": "Our DFT code, r²SCAN+D3 single point with band energies (48 atoms, 9 k-points, bands at 32 k-points): 50 s on 16 vCPUs (AMD EPYC)"}, {"method": "r²SCAN+D4", "program": "our DFT code", "values": {"volume": 25.91, "a": 11, "b": 11.027, "c": 20.692, "β": 97.7}, "minus_measured": {"volume": -0.27, "a": -0.031, "b": -0.023, "c": -0.116, "β": -0.01}, "volume_above_measured_percent": -1.0, "vCPU_hours": 0.95, "longest_run": "Our DFT code, r²SCAN+D4 single point (48 atoms, 36 k-points): 77 s on 16 vCPUs (Intel Xeon)"}, {"method": "r²SCAN+rVV10", "program": "our DFT code", "values": {"volume": 25.78, "a": 10.986, "b": 11.01, "c": 20.649, "β": 97.7}, "minus_measured": {"volume": -0.4, "a": -0.045, "b": -0.04, "c": -0.159, "β": -0.01}, "volume_above_measured_percent": -1.5, "vCPU_hours": 0.81, "longest_run": "Our DFT code, r²SCAN+rVV10 single point with band energies (48 atoms, 9 k-points, bands at 32 k-points): 61 s on 16 vCPUs (AMD EPYC)"}, {"method": "r²SCAN-L", "program": "VASP 6.6.1", "values": {"volume": 26.38, "a": 11.079, "b": 11.111, "c": 20.754, "β": 97.62}, "minus_measured": {"volume": 0.2, "a": 0.048, "b": 0.061, "c": -0.054, "β": -0.09}, "volume_above_measured_percent": 0.7}], "hybrid functionals": [{"method": "B3LYP", "program": "our DFT code", "values": {"volume": 28.07, "a": 11.288, "b": 11.34, "c": 21.245, "β": 97.74}, "minus_measured": {"volume": 1.89, "a": 0.257, "b": 0.29, "c": 0.437, "β": 0.03}, "volume_above_measured_percent": 7.2, "vCPU_hours": 3.4, "longest_run": "Our DFT code, B3LYP relaxation (48 atoms, 4 k-points, 6 steps): 1.8 min on 32 vCPUs (Intel Xeon)"}, {"method": "HSE06", "program": "our DFT code", "values": {"volume": 26.77, "a": 11.102, "b": 11.143, "c": 20.962, "β": 97.69}, "minus_measured": {"volume": 0.59, "a": 0.071, "b": 0.093, "c": 0.154, "β": -0.02}, "volume_above_measured_percent": 2.2, "vCPU_hours": 4.4, "longest_run": "Our DFT code, HSE06 relaxation (48 atoms, 4 k-points, 5 steps): 2.9 min on 32 vCPUs (Intel Xeon)"}, {"method": "HSE06+D3", "program": "our DFT code", "values": {"volume": 25.05, "a": 10.883, "b": 10.903, "c": 20.452, "β": 97.68}, "minus_measured": {"volume": -1.13, "a": -0.148, "b": -0.147, "c": -0.356, "β": -0.03}, "volume_above_measured_percent": -4.3, "vCPU_hours": 4.2, "longest_run": "Our DFT code, HSE06 single point with band energies (48 atoms, 9 k-points, bands at 2 k-points): 3.1 min on 32 vCPUs (Intel Xeon)"}, {"method": "HSEsol", "program": "our DFT code", "values": {"volume": 25.71, "a": 10.962, "b": 10.996, "c": 20.661, "β": 97.66}, "minus_measured": {"volume": -0.47, "a": -0.069, "b": -0.054, "c": -0.147, "β": -0.05}, "volume_above_measured_percent": -1.8, "vCPU_hours": 17, "longest_run": "Our DFT code, HSEsol relaxation (48 atoms, 4 k-points, 6 steps): 17 min on 32 vCPUs (AMD EPYC)"}, {"method": "PBE0", "program": "our DFT code", "values": {"volume": 26.7, "a": 11.09, "b": 11.132, "c": 20.951, "β": 97.68}, "minus_measured": {"volume": 0.52, "a": 0.059, "b": 0.082, "c": 0.143, "β": -0.03}, "volume_above_measured_percent": 2.0, "vCPU_hours": 3.9, "longest_run": "Our DFT code, PBE0 single point with band energies (48 atoms, 9 k-points, bands at 2 k-points): 1.7 min on 32 vCPUs (AMD EPYC)"}, {"method": "r²SCAN0", "program": "our DFT code", "values": {"volume": 26.12, "a": 11.02, "b": 11.056, "c": 20.769, "β": 97.69}, "minus_measured": {"volume": -0.06, "a": -0.011, "b": 0.006, "c": -0.039, "β": -0.02}, "volume_above_measured_percent": -0.2, "vCPU_hours": 3.5, "longest_run": "Our DFT code, r²SCAN relaxation (48 atoms, 36 k-points, 5 steps): 1.8 min on 16 vCPUs (Intel Xeon)"}, {"method": "r²SCANh", "program": "our DFT code", "values": {"volume": 26.26, "a": 11.037, "b": 11.07, "c": 20.817, "β": 97.68}, "minus_measured": {"volume": 0.08, "a": 0.006, "b": 0.02, "c": 0.009, "β": -0.03}, "volume_above_measured_percent": 0.3, "vCPU_hours": 3.7, "longest_run": "Our DFT code, r²SCAN single point (48 atoms, 36 k-points): 2.4 min on 16 vCPUs (Intel Xeon)"}]}, "without_a_value": [{"methods": ["r²SCAN in ABINIT"], "why": "It gave no result. Our own script stopped ABINIT's run of band energies, because its log had been silent for 30 minutes. But ABINIT logs only the first k-point of such a run, so it was probably still working. That is listed as an error, though the stop was ours."}, {"methods": ["SCAN in VASP"], "why": "It gave no result. It was stopped before it finished."}, {"methods": ["OFR2 in VASP"], "why": "Our set-up doesn't run it."}]}